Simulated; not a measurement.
{"formula": "Ca3Fe2Si3O12", "space_group": "Ia-3d", "property": "cell", "units": {"volume": "Å³ per atom", "a": "Å"}, "notes": ["The measured volume is a single paper's, mostly at room temperature, and other papers' can differ from it by 1 or 2%.", "A calculated cell leaves out zero-point and thermal expansion, unless its method names them.", "The starting structure is a measured one from the Crystallography Open Database, with 80 atoms in the primitive cell.", "The ground states with a U are in r²SCAN+U (U = 2.5 eV on Fe) and PBE+U (U = 3.5 eV on Fe).", "Each ground state has the lowest of a few collinear magnetic orders, which needn't be the real crystal's.", "A method without structure_from relaxed the crystal itself. Its time sums all of its runs on this crystal, with any search of magnetic orders. A method with structure_from starts from that ground state, whose runs its time leaves out, and so does one with relaxed_again_from, which then relaxes the crystal by its own method. Runs on elements and free atoms, which many crystals share, are mostly left out too. Machines differ, so like runs' times can differ severalfold. K-points are counted before symmetry."], "measured": [{"quantity": "volume", "value": 10.97, "conditions": "at an unlisted temperature", "source": "Pilati et al., Acta Crystallographica B, 1996; COD 2101484"}, {"quantity": "a", "value": 12.064, "conditions": "at an unlisted temperature", "source": "Pilati et al., Acta Crystallographica B, 1996; COD 2101484"}], "calculated": {"the local density approximation": [{"method": "LDA", "program": "our DFT code", "values": {"volume": 10.54, "a": 11.904}, "minus_measured": {"volume": -0.43, "a": -0.16}, "volume_above_measured_percent": -3.9, "magnetic_order": "antiferromagnetic", "vCPU_hours": 9.1, "longest_run": "Our DFT code, LDA single point with band energies (160 atoms, 32 k-points, bands at 17 k-points, spin-polarised): 10 min on 16 vCPUs (Intel Xeon)"}], "GGAs": [{"method": "AM05", "program": "VASP 6.6.1", "values": {"volume": 11.0, "a": 12.072}, "minus_measured": {"volume": 0.03, "a": 0.008}, "volume_above_measured_percent": 0.2, "magnetic_order": "antiferromagnetic"}, {"method": "BLYP", "program": "our DFT code", "values": {"volume": 11.61, "a": 12.292}, "minus_measured": {"volume": 0.64, "a": 0.228}, "volume_above_measured_percent": 5.8, "magnetic_order": "antiferromagnetic", "vCPU_hours": 5.2, "longest_run": "Our DFT code, BLYP single point with band energies (160 atoms, 32 k-points, bands at 16 k-points, spin-polarised): 4.2 min on 16 vCPUs (AMD EPYC)"}, {"method": "PBE", "program": "our DFT code", "values": {"volume": 11.32, "a": 12.189}, "minus_measured": {"volume": 0.35, "a": 0.125}, "volume_above_measured_percent": 3.1, "magnetic_order": "antiferromagnetic", "vCPU_hours": 7.3, "longest_run": "Our DFT code, PBE single point with band energies (160 atoms, 32 k-points, bands at 26 k-points, spin-polarised): 8.0 min on 16 vCPUs (AMD EPYC)"}, {"method": "PBEsol", "program": "our DFT code", "values": {"volume": 10.92, "a": 12.043}, "minus_measured": {"volume": -0.05, "a": -0.021}, "volume_above_measured_percent": -0.5, "magnetic_order": "antiferromagnetic", "vCPU_hours": 8.8, "longest_run": "Our DFT code, PBEsol single point with band energies (160 atoms, 32 k-points, bands at 26 k-points, spin-polarised): 13 min on 16 vCPUs (Intel Xeon)"}, {"method": "revPBE", "program": "our DFT code", "values": {"volume": 11.59, "a": 12.287}, "minus_measured": {"volume": 0.62, "a": 0.223}, "volume_above_measured_percent": 5.6, "magnetic_order": "antiferromagnetic", "vCPU_hours": 4.5, "longest_run": "Our DFT code, revPBE single point with band energies (160 atoms, 32 k-points, bands at 4 k-points, spin-polarised): 2.5 min on 16 vCPUs (AMD EPYC)"}, {"method": "RPBE", "program": "our DFT code", "values": {"volume": 11.69, "a": 12.321}, "minus_measured": {"volume": 0.72, "a": 0.257}, "volume_above_measured_percent": 6.5, "magnetic_order": "antiferromagnetic", "vCPU_hours": 5.6, "longest_run": "Our DFT code, RPBE single point (160 atoms, 32 k-points, spin-polarised): 3.0 min on 16 vCPUs (AMD EPYC)"}, {"method": "PBEsol, at 300 K with vibrations, on the crystal relaxed again in that", "program": "Our DFT code; the learned potential PET-OMat", "relaxed_again_from": "r²SCAN+U", "calculation": "quasi-harmonic phonons", "magnetic_order_of_its_ground_state": "antiferromagnetic", "notes": ["Learned potentials only chose its wavevectors and screened its stability."], "values": {"volume": 11.06}, "details": {"volume": "and 10.91 without them"}, "minus_measured": {"volume": 0.09}, "vCPU_hours": 77, "longest_run": "Our DFT code, PBEsol single point (160 atoms, 36 k-points, spin-polarised): 25 min on 16 vCPUs (Intel Xeon)"}], "GGAs with dispersion forces": [{"method": "BEEF-vdW", "program": "VASP 6.6.1", "values": {"volume": 11.41, "a": 12.222}, "minus_measured": {"volume": 0.44, "a": 0.158}, "volume_above_measured_percent": 4.0, "magnetic_order": "antiferromagnetic"}, {"method": "optB86b-vdW", "program": "VASP 6.6.1", "values": {"volume": 11.05, "a": 12.093}, "minus_measured": {"volume": 0.08, "a": 0.029}, "volume_above_measured_percent": 0.7, "magnetic_order": "antiferromagnetic"}, {"method": "optB88-vdW", "program": "VASP 6.6.1", "values": {"volume": 11.13, "a": 12.123}, "minus_measured": {"volume": 0.16, "a": 0.059}, "volume_above_measured_percent": 1.5, "magnetic_order": "antiferromagnetic"}, {"method": "PBE+D3", "program": "our DFT code", "values": {"volume": 11.08, "a": 12.102}, "minus_measured": {"volume": 0.11, "a": 0.038}, "volume_above_measured_percent": 0.9, "magnetic_order": "antiferromagnetic", "vCPU_hours": 15, "longest_run": "Our DFT code, PBE+D3 single point with band energies (160 atoms, 32 k-points, bands at 26 k-points, spin-polarised): 33 min on 16 vCPUs (Intel Xeon)"}, {"method": "rev-vdW-DF2", "program": "VASP 6.6.1", "values": {"volume": 11.08, "a": 12.101}, "minus_measured": {"volume": 0.11, "a": 0.037}, "volume_above_measured_percent": 0.9, "magnetic_order": "antiferromagnetic"}, {"method": "revPBE+D3", "program": "our DFT code", "values": {"volume": 11.1, "a": 12.11}, "minus_measured": {"volume": 0.13, "a": 0.046}, "volume_above_measured_percent": 1.1, "magnetic_order": "antiferromagnetic", "vCPU_hours": 5.5, "longest_run": "Our DFT code, revPBE+D3 single point with band energies (160 atoms, 32 k-points, bands at 6 k-points, spin-polarised): 3.5 min on 16 vCPUs (AMD EPYC)"}, {"method": "rVV10", "program": "VASP 6.6.1", "values": {"volume": 11.31, "a": 12.184}, "minus_measured": {"volume": 0.34, "a": 0.12}, "volume_above_measured_percent": 3.0, "magnetic_order": "antiferromagnetic"}, {"method": "vdW-DF-cx", "program": "VASP 6.6.1", "values": {"volume": 10.98, "a": 12.067}, "minus_measured": {"volume": 0.01, "a": 0.003}, "volume_above_measured_percent": 0.1, "magnetic_order": "antiferromagnetic"}, {"method": "vdW-DF2", "program": "VASP 6.6.1", "values": {"volume": 11.69, "a": 12.321}, "minus_measured": {"volume": 0.72, "a": 0.257}, "volume_above_measured_percent": 6.5, "magnetic_order": "antiferromagnetic"}, {"method": "vdW-DF3-opt2", "program": "VASP 6.6.1", "values": {"volume": 11.02, "a": 12.081}, "minus_measured": {"volume": 0.05, "a": 0.017}, "volume_above_measured_percent": 0.4, "magnetic_order": "antiferromagnetic"}], "meta-GGAs": [{"method": "LAK", "program": "VASP 6.6.1", "values": {"volume": 11.12, "a": 12.119}, "minus_measured": {"volume": 0.15, "a": 0.055}, "volume_above_measured_percent": 1.4, "magnetic_order": "antiferromagnetic"}, {"method": "revTPSS", "program": "VASP 6.6.1", "values": {"volume": 11.08, "a": 12.104}, "minus_measured": {"volume": 0.11, "a": 0.04}, "volume_above_measured_percent": 1.0, "magnetic_order": "antiferromagnetic"}, {"method": "r²SCAN", "program": "our DFT code", "values": {"volume": 10.98, "a": 12.065}, "minus_measured": {"volume": 0.01, "a": 0.001}, "volume_above_measured_percent": 0.0, "magnetic_order": "antiferromagnetic", "vCPU_hours": 5.6, "longest_run": "Our DFT code, r²SCAN single point with band energies (160 atoms, 32 k-points, bands at 4 k-points, spin-polarised): 4.8 min on 16 vCPUs (Intel Xeon)"}, {"method": "r²SCAN", "program": "VASP 6.6.1", "values": {"volume": 10.96, "a": 12.059}, "minus_measured": {"volume": -0.01, "a": -0.005}, "volume_above_measured_percent": -0.1, "magnetic_order": "antiferromagnetic"}, {"method": "r²SCAN+D3", "program": "our DFT code", "values": {"volume": 10.87, "a": 12.026}, "minus_measured": {"volume": -0.1, "a": -0.038}, "volume_above_measured_percent": -0.9, "magnetic_order": "antiferromagnetic", "vCPU_hours": 5.7, "longest_run": "Our DFT code, r²SCAN+D3 single point (80 atoms, 4×4×4 k-mesh, spin-polarised): 4.0 min on 16 vCPUs (Intel Xeon)"}, {"method": "r²SCAN+D4", "program": "our DFT code", "values": {"volume": 10.9, "a": 12.035}, "minus_measured": {"volume": -0.07, "a": -0.029}, "volume_above_measured_percent": -0.7, "magnetic_order": "antiferromagnetic", "vCPU_hours": 6.2, "longest_run": "Our DFT code, r²SCAN+D4 single point with band energies (160 atoms, 32 k-points, bands at 6 k-points, spin-polarised): 6.8 min on 16 vCPUs (Intel Xeon)"}, {"method": "r²SCAN+rVV10", "program": "our DFT code", "values": {"volume": 10.88, "a": 12.03}, "minus_measured": {"volume": -0.09, "a": -0.034}, "volume_above_measured_percent": -0.9, "magnetic_order": "antiferromagnetic", "vCPU_hours": 5.0, "longest_run": "Our DFT code, r²SCAN+rVV10 single point with band energies (160 atoms, 32 k-points, bands at 4 k-points, spin-polarised): 3.0 min on 16 vCPUs (AMD EPYC)"}], "functionals with a Hubbard U": [{"method": "PBE+U", "program": "our DFT code", "values": {"volume": 11.34, "a": 12.196}, "minus_measured": {"volume": 0.37, "a": 0.132}, "volume_above_measured_percent": 3.3, "magnetic_order": "antiferromagnetic", "vCPU_hours": 7.4, "longest_run": "Our DFT code, PBE+U single point with band energies (160 atoms, 32 k-points, bands at 4 k-points, spin-polarised): 11 min on 16 vCPUs (Intel Xeon)"}, {"method": "r²SCAN+U", "program": "our DFT code", "values": {"volume": 10.99, "a": 12.071}, "minus_measured": {"volume": 0.02, "a": 0.007}, "volume_above_measured_percent": 0.2, "magnetic_order": "antiferromagnetic", "vCPU_hours": 8.3, "longest_run": "Our DFT code, r²SCAN+U single point (80 atoms, 4×4×4 k-mesh, spin-polarised): 13 min on 16 vCPUs (Intel Xeon)"}, {"method": "r²SCAN+U, at 300 K with vibrations", "program": "Our DFT code; the learned potential PET-OMat", "structure_from": "r²SCAN+U", "calculation": "quasi-harmonic phonons", "magnetic_order_of_its_ground_state": "antiferromagnetic", "notes": ["Learned potentials only chose its wavevectors and screened its stability."], "values": {"volume": 11.12}, "details": {"volume": "and 10.99 without them"}, "minus_measured": {"volume": 0.15}, "vCPU_hours": 42, "longest_run": "Our DFT code, r²SCAN+U single point (160 atoms, 12 k-points, spin-polarised): 8.3 min on 16 vCPUs (AMD EPYC)"}], "hybrid functionals": [{"method": "B3LYP", "program": "our DFT code", "values": {"volume": 11.23, "a": 12.156}, "minus_measured": {"volume": 0.26, "a": 0.092}, "volume_above_measured_percent": 2.3, "magnetic_order": "antiferromagnetic", "vCPU_hours": 12, "longest_run": "Our DFT code, B3LYP single point (80 atoms, 2 k-points, spin-polarised): 9.3 min on 16 vCPUs (Intel Xeon)"}, {"method": "HSE06", "program": "our DFT code", "values": {"volume": 10.99, "a": 12.069}, "minus_measured": {"volume": 0.02, "a": 0.005}, "volume_above_measured_percent": 0.1, "magnetic_order": "antiferromagnetic", "vCPU_hours": 14, "longest_run": "Our DFT code, HSE06 single point (80 atoms, 2 k-points, spin-polarised): 16 min on 16 vCPUs (Intel Xeon)"}, {"method": "HSE06+D3", "program": "our DFT code", "values": {"volume": 10.73, "a": 11.976}, "minus_measured": {"volume": -0.24, "a": -0.088}, "volume_above_measured_percent": -2.2, "magnetic_order": "antiferromagnetic", "vCPU_hours": 18, "longest_run": "Our DFT code, HSE06+D3 single point (80 atoms, 2 k-points, spin-polarised): 16 min on 16 vCPUs (Intel Xeon)"}, {"method": "HSEsol", "program": "our DFT code", "values": {"volume": 10.72, "a": 11.969}, "minus_measured": {"volume": -0.25, "a": -0.095}, "volume_above_measured_percent": -2.3, "magnetic_order": "antiferromagnetic", "vCPU_hours": 35, "longest_run": "Our DFT code, HSEsol relaxation (80 atoms, 2 k-points, spin-polarised, 5 steps): 35 min on 16 vCPUs (Intel Xeon)"}, {"method": "PBE0", "program": "our DFT code", "values": {"volume": 10.97, "a": 12.063}, "minus_measured": {"volume": 0.0, "a": -0.001}, "volume_above_measured_percent": 0.0, "magnetic_order": "antiferromagnetic", "vCPU_hours": 11, "longest_run": "Our DFT code, PBE0 single point (80 atoms, 2 k-points, spin-polarised): 6.3 min on 16 vCPUs (AMD EPYC)"}, {"method": "r²SCAN0", "program": "our DFT code", "values": {"volume": 10.8, "a": 12.001}, "minus_measured": {"volume": -0.17, "a": -0.063}, "volume_above_measured_percent": -1.6, "magnetic_order": "antiferromagnetic", "vCPU_hours": 15, "longest_run": "Our DFT code, r²SCAN0 single point (80 atoms, 2 k-points, spin-polarised): 13 min on 16 vCPUs (Intel Xeon)"}, {"method": "r²SCANh", "program": "our DFT code", "values": {"volume": 10.9, "a": 12.037}, "minus_measured": {"volume": -0.07, "a": -0.027}, "volume_above_measured_percent": -0.7, "magnetic_order": "antiferromagnetic", "vCPU_hours": 11, "longest_run": "Our DFT code, r²SCANh single point (80 atoms, 2 k-points, spin-polarised): 7.1 min on 16 vCPUs (AMD EPYC)"}]}, "without_a_value": [{"methods": ["SCAN in VASP"], "why": "Our set-up doesn't run it."}, {"methods": ["OFR2 in VASP"], "why": "Our set-up doesn't run it."}, {"methods": ["AFQMC on the volume"], "why": "Our set-up doesn't run it: As it's set up here, AFQMC walks closed shells at one k-point, so it takes only an insulator without moments, and this crystal isn't one."}]}